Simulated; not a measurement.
{"formula": "EuS", "space_group": "Fm-3m", "property": "permittivity and refractive index", "units": {}, "notes": ["The starting structure is a measured one from the Crystallography Open Database, with 2 atoms in the primitive cell.", "Each ground state has the lowest of a few collinear magnetic orders, which needn't be the real crystal's.", "A method without structure_from relaxed the crystal itself. Its time sums all of its runs on this crystal, with any search of magnetic orders. A method with structure_from starts from that ground state, whose runs its time leaves out, and so does one with relaxed_again_from, which then relaxes the crystal by its own method. Runs on elements and free atoms, which many crystals share, are mostly left out too. Machines differ, so like runs' times can differ severalfold. K-points are counted before symmetry."], "measured": [{"quantity": "electronic permittivity", "value": 5, "conditions": "give or take 0.6, from reflectivity", "source": "quoted by Holtzberg et al., IBM Final Technical Report, Contract DAAH01-70-C-1309, 1971"}], "calculated": {"hybrid functionals": [{"method": "B3LYP", "program": "dft", "structure_from": "B3LYP", "calculation": "the dielectric response", "magnetic_order_of_its_ground_state": "ferromagnetic", "values": {"electronic permittivity": 5.6}, "minus_measured": {"electronic permittivity": 0.6}, "vCPU_hours": 1.6, "longest_run": "B3LYP DFPT Γ-point phonons with their ground state (2 atoms, 9×9×9 k-mesh, spin-polarised): 1.8 min on 32 vCPUs (Intel Xeon)"}, {"method": "HSE06", "program": "dft", "structure_from": "HSE06", "calculation": "the dielectric response", "magnetic_order_of_its_ground_state": "ferromagnetic", "values": {"electronic permittivity": 5.97}, "minus_measured": {"electronic permittivity": 0.97}, "vCPU_hours": 2.0, "longest_run": "HSE06 DFPT permittivity and Born charges with their ground state (2 atoms, 5×5×5 k-mesh, 8×8×8 k-mesh for the field's response in a reduced basis, 3×3×3 k-mesh for the exact exchange in that response, spin-polarised): 3.0 min on 16 vCPUs (Intel Xeon)"}, {"method": "HSE06+D3", "program": "dft", "structure_from": "HSE06+D3", "calculation": "the dielectric response", "magnetic_order_of_its_ground_state": "ferromagnetic", "values": {"electronic permittivity": 7.15}, "minus_measured": {"electronic permittivity": 2.15}, "vCPU_hours": 2.3, "longest_run": "HSE06 DFPT permittivity and Born charges with their ground state (2 atoms, 6×6×6 k-mesh, 8×8×8 non-uniform k-mesh for the field's response in a reduced basis, 4×4×4 k-mesh for the exact exchange in that response, spin-polarised): 5.5 min on 16 vCPUs (Intel Xeon)"}, {"method": "HSEsol", "program": "dft", "structure_from": "HSEsol", "calculation": "the dielectric response", "magnetic_order_of_its_ground_state": "ferromagnetic", "values": {"electronic permittivity": 7.13}, "minus_measured": {"electronic permittivity": 2.13}, "vCPU_hours": 2.8, "longest_run": "HSEsol DFPT permittivity and Born charges with their ground state (2 atoms, 6×6×6 k-mesh, 8×8×8 non-uniform k-mesh for the field's response in a reduced basis, 4×4×4 k-mesh for the exact exchange in that response, spin-polarised): 4.3 min on 16 vCPUs (Intel Xeon)"}]}, "without_a_value": [{"methods": ["an absorption spectrum", "an absorption spectrum (gap: G0W0)", "an absorption spectrum (gap: own)"], "why": "Our set-up doesn't run it: The spectrum starts from the semilocal functional's bands, which have no gap here."}, {"methods": ["the dielectric response, on r²SCAN+rVV10"], "why": "Our set-up doesn't run it: A permittivity needs an insulator, and this crystal has no gap, or almost none. That goes by its ground state in r²SCAN+rVV10, and not by the real crystal."}, {"methods": ["the dielectric response, on PBE0"], "why": "It ran, and gave no value of this that we count. Its report says: This tool's values are printed only as calculated, and are too unsure to count as results. The response to a field didn't converge with the k-points of our usual mesh, nor with those of a finer one."}, {"methods": ["the dielectric response, on r²SCANh"], "why": "Our set-up doesn't run it: A permittivity needs an insulator, and this crystal has no gap, or almost none. That goes by its ground state in r²SCANh, and not by the real crystal."}, {"methods": ["the dielectric response, on r²SCAN0"], "why": "It ran, and gave no value of this that we count. Its report says: A magnet's response isn't set up here in r²SCAN0, and r²SCAN gave no gap of 0.3 eV or more."}, {"methods": ["the dielectric response, on LDA"], "why": "Our set-up doesn't run it: A permittivity needs an insulator, and this crystal has no gap, or almost none. That goes by its ground state in LDA, and not by the real crystal."}, {"methods": ["the dielectric response, on PBEsol"], "why": "Our set-up doesn't run it: A permittivity needs an insulator, and this crystal has no gap, or almost none. That goes by its ground state in PBEsol, and not by the real crystal."}, {"methods": ["the dielectric response, on RPBE"], "why": "Our set-up doesn't run it: A permittivity needs an insulator, and this crystal has no gap, or almost none. That goes by its ground state in RPBE, and not by the real crystal."}, {"methods": ["the dielectric response, on revPBE"], "why": "Our set-up doesn't run it: A permittivity needs an insulator, and this crystal has no gap, or almost none. That goes by its ground state in revPBE, and not by the real crystal."}, {"methods": ["the dielectric response, on BLYP"], "why": "Our set-up doesn't run it: A permittivity needs an insulator, and this crystal has no gap, or almost none. That goes by its ground state in BLYP, and not by the real crystal."}, {"methods": ["the dielectric response, on revPBE+D3"], "why": "Our set-up doesn't run it: A permittivity needs an insulator, and this crystal has no gap, or almost none. That goes by its ground state in revPBE+D3, and not by the real crystal."}, {"methods": ["the dielectric response, on r²SCAN", "the electrons' response (functional: pbesol)", "the electrons' response (functional: r2scan)", "the electrons' response (functional: hse06)"], "why": "Our set-up doesn't run it: A permittivity needs an insulator, and this crystal has no gap, or almost none. That goes by its ground state in r²SCAN, and not by the real crystal."}, {"methods": ["the dielectric response, on r²SCAN+D3"], "why": "Our set-up doesn't run it: A permittivity needs an insulator, and this crystal has no gap, or almost none. That goes by its ground state in r²SCAN+D3, and not by the real crystal."}, {"methods": ["the dielectric response, on r²SCAN+D4"], "why": "Our set-up doesn't run it: A permittivity needs an insulator, and this crystal has no gap, or almost none. That goes by its ground state in r²SCAN+D4, and not by the real crystal."}, {"methods": ["an absorption spectrum with spin–orbit coupling"], "why": "Our set-up doesn't run it: A magnet's spectrum with spin–orbit coupling hasn't been set up here."}, {"methods": ["the dielectric response, on PBE"], "why": "Our set-up doesn't run it: A permittivity needs an insulator, and this crystal has no gap, or almost none. That goes by its ground state in PBE, and not by the real crystal."}, {"methods": ["the dielectric response, on PBE+D3"], "why": "Our set-up doesn't run it: A permittivity needs an insulator, and this crystal has no gap, or almost none. That goes by its ground state in PBE+D3, and not by the real crystal."}]}